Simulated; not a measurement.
{"formula": "LaH2", "space_group": "Fm-3m", "property": "Sommerfeld coefficient", "units": {"Sommerfeld coefficient": "mJ/(mol K²)"}, "notes": ["A measured coefficient includes the enhancement of the electrons' mass by phonons and by spin fluctuations.", "The measured volume is a single paper's, mostly at room temperature, and other papers' can differ from it by 1 or 2%.", "A value from a ground state's bands leaves out spin–orbit coupling.", "The starting structure is a measured one from the Crystallography Open Database, with 3 atoms in the primitive cell.", "Each ground state has the lowest of a few collinear magnetic orders, which needn't be the real crystal's.", "A method without structure_from relaxed the crystal itself. Its time sums all of its runs on this crystal, with any search of magnetic orders. A method with structure_from starts from that ground state, whose runs its time leaves out, and so does one with relaxed_again_from, which then relaxes the crystal by its own method. Runs on elements and free atoms, which many crystals share, are mostly left out too. Machines differ, so like runs' times can differ severalfold. K-points are counted before symmetry."], "measured": [{"quantity": "Sommerfeld coefficient", "value": 2.43, "conditions": "down to 1.2 K, from the heat capacity", "source": "Kai et al., Physical Review B, 1989"}], "calculated": {"the local density approximation": [{"method": "LDA's bands alone, averaged over about 0.1 eV", "program": "our DFT code", "values": {"Sommerfeld coefficient": 2.26}, "minus_measured": {"Sommerfeld coefficient": -0.17}, "volume_above_measured_percent": -5.3, "magnetic_order": "none", "vCPU_hours": 0.037, "longest_run": "Our DFT code, LDA relaxation (3 atoms, 17×17×17 k-mesh, 5 steps): 8 s on 4 vCPUs (Intel Xeon)"}], "GGAs": [{"method": "AM05's bands alone, averaged over about 0.1 eV", "program": "VASP 6.6.1", "values": {"Sommerfeld coefficient": 2.28}, "minus_measured": {"Sommerfeld coefficient": -0.15}, "volume_above_measured_percent": -2.7, "magnetic_order": "none"}, {"method": "BLYP's bands alone, averaged over about 0.1 eV", "program": "our DFT code", "values": {"Sommerfeld coefficient": 2.55}, "minus_measured": {"Sommerfeld coefficient": 0.12}, "volume_above_measured_percent": 4.2, "magnetic_order": "none", "vCPU_hours": 0.034, "longest_run": "Our DFT code, BLYP relaxation (3 atoms, 16×16×16 k-mesh, 4 steps): 7 s on 4 vCPUs (AMD EPYC)"}, {"method": "PBE's bands alone, averaged over about 0.1 eV", "program": "VASP 6.6.1", "values": {"Sommerfeld coefficient": 2.36}, "minus_measured": {"Sommerfeld coefficient": -0.07}, "volume_above_measured_percent": 0.1, "magnetic_order": "none"}, {"method": "PBE's bands alone, averaged over about 0.1 eV", "program": "our DFT code", "values": {"Sommerfeld coefficient": 2.33}, "minus_measured": {"Sommerfeld coefficient": -0.1}, "volume_above_measured_percent": 0.1, "magnetic_order": "none", "vCPU_hours": 0.037, "longest_run": "Our DFT code, PBE relaxation (3 atoms, 17×17×17 k-mesh, 5 steps): 8 s on 4 vCPUs (Intel Xeon)"}, {"method": "PBEsol's bands alone, averaged over about 0.1 eV", "program": "our DFT code", "values": {"Sommerfeld coefficient": 2.27}, "minus_measured": {"Sommerfeld coefficient": -0.16}, "volume_above_measured_percent": -3.3, "magnetic_order": "none", "vCPU_hours": 0.032, "longest_run": "Our DFT code, PBEsol relaxation (3 atoms, 17×17×17 k-mesh, 2 steps): 5 s on 4 vCPUs (AMD EPYC)"}, {"method": "PBEsol's bands alone, averaged over about 0.1 eV", "program": "VASP 6.6.1", "values": {"Sommerfeld coefficient": 2.28}, "minus_measured": {"Sommerfeld coefficient": -0.15}, "volume_above_measured_percent": -3.3, "magnetic_order": "none"}, {"method": "revPBE's bands alone, averaged over about 0.1 eV", "program": "our DFT code", "values": {"Sommerfeld coefficient": 2.37}, "minus_measured": {"Sommerfeld coefficient": -0.06}, "volume_above_measured_percent": 1.9, "magnetic_order": "none", "vCPU_hours": 0.056, "longest_run": "Our DFT code, revPBE relaxation (3 atoms, 17×17×17 k-mesh, 3 steps): 6 s on 4 vCPUs (AMD EPYC)"}, {"method": "RPBE's bands alone, averaged over about 0.1 eV", "program": "our DFT code", "values": {"Sommerfeld coefficient": 2.39}, "minus_measured": {"Sommerfeld coefficient": -0.04}, "volume_above_measured_percent": 2.6, "magnetic_order": "none", "vCPU_hours": 0.051, "longest_run": "Our DFT code, RPBE relaxation (3 atoms, 17×17×17 k-mesh, 2 steps): 6 s on 4 vCPUs (Intel Xeon)"}], "GGAs with dispersion forces": [{"method": "BEEF-vdW's bands alone, averaged over about 0.1 eV", "program": "VASP 6.6.1", "values": {"Sommerfeld coefficient": 2.51}, "minus_measured": {"Sommerfeld coefficient": 0.08}, "volume_above_measured_percent": 1.4, "magnetic_order": "none"}, {"method": "optB86b-vdW's bands alone, averaged over about 0.1 eV", "program": "VASP 6.6.1", "values": {"Sommerfeld coefficient": 2.33}, "minus_measured": {"Sommerfeld coefficient": -0.1}, "volume_above_measured_percent": -1.5, "magnetic_order": "none"}, {"method": "optB88-vdW's bands alone, averaged over about 0.1 eV", "program": "VASP 6.6.1", "values": {"Sommerfeld coefficient": 2.4}, "minus_measured": {"Sommerfeld coefficient": -0.03}, "volume_above_measured_percent": -0.4, "magnetic_order": "none"}, {"method": "PBE+D3's bands alone, averaged over about 0.1 eV", "program": "our DFT code", "values": {"Sommerfeld coefficient": 2.28}, "minus_measured": {"Sommerfeld coefficient": -0.15}, "volume_above_measured_percent": -3.0, "magnetic_order": "none", "vCPU_hours": 0.038, "longest_run": "Our DFT code, PBE+D3 relaxation (3 atoms, 17×17×17 k-mesh, 5 steps): 8 s on 4 vCPUs (AMD EPYC)"}, {"method": "rev-vdW-DF2's bands alone, averaged over about 0.1 eV", "program": "VASP 6.6.1", "values": {"Sommerfeld coefficient": 2.34}, "minus_measured": {"Sommerfeld coefficient": -0.09}, "volume_above_measured_percent": -1.3, "magnetic_order": "none"}, {"method": "revPBE+D3's bands alone, averaged over about 0.1 eV", "program": "our DFT code", "values": {"Sommerfeld coefficient": 2.26}, "minus_measured": {"Sommerfeld coefficient": -0.17}, "volume_above_measured_percent": -4.0, "magnetic_order": "none", "vCPU_hours": 0.061, "longest_run": "Our DFT code, revPBE+D3 relaxation (3 atoms, 17×17×17 k-mesh, 5 steps): 8 s on 4 vCPUs (Intel Xeon)"}, {"method": "rVV10's bands alone, averaged over about 0.1 eV", "program": "VASP 6.6.1", "values": {"Sommerfeld coefficient": 2.38}, "minus_measured": {"Sommerfeld coefficient": -0.05}, "volume_above_measured_percent": 1.6, "magnetic_order": "none"}, {"method": "vdW-DF-cx's bands alone, averaged over about 0.1 eV", "program": "VASP 6.6.1", "values": {"Sommerfeld coefficient": 2.29}, "minus_measured": {"Sommerfeld coefficient": -0.14}, "volume_above_measured_percent": -2.6, "magnetic_order": "none"}, {"method": "vdW-DF2's bands alone, averaged over about 0.1 eV", "program": "VASP 6.6.1", "values": {"Sommerfeld coefficient": 2.62}, "minus_measured": {"Sommerfeld coefficient": 0.19}, "volume_above_measured_percent": 6.3, "magnetic_order": "none"}, {"method": "vdW-DF3-opt2's bands alone, averaged over about 0.1 eV", "program": "VASP 6.6.1", "values": {"Sommerfeld coefficient": 2.33}, "minus_measured": {"Sommerfeld coefficient": -0.1}, "volume_above_measured_percent": -1.7, "magnetic_order": "none"}], "meta-GGAs": [{"method": "LAK's bands alone, averaged over about 0.1 eV", "program": "VASP 6.6.1", "qualified_as": {"Sommerfeld coefficient": "in its own ferromagnetic order"}, "values": {"Sommerfeld coefficient": 2.14}, "minus_measured": {"Sommerfeld coefficient": -0.29}, "volume_above_measured_percent": 4.5, "magnetic_order": "ferromagnetic, undecided"}, {"method": "MS2's bands alone, averaged over about 0.1 eV", "program": "VASP 6.6.1", "values": {"Sommerfeld coefficient": 2.17}, "minus_measured": {"Sommerfeld coefficient": -0.26}, "volume_above_measured_percent": -1.4, "magnetic_order": "none"}, {"method": "revTPSS's bands alone, averaged over about 0.1 eV", "program": "VASP 6.6.1", "values": {"Sommerfeld coefficient": 2.2}, "minus_measured": {"Sommerfeld coefficient": -0.23}, "volume_above_measured_percent": -0.8, "magnetic_order": "none"}, {"method": "r²SCAN's bands alone, averaged over about 0.1 eV", "program": "our DFT code", "values": {"Sommerfeld coefficient": 2.15}, "minus_measured": {"Sommerfeld coefficient": -0.28}, "volume_above_measured_percent": 0.4, "magnetic_order": "none", "vCPU_hours": 0.039, "longest_run": "Our DFT code, r²SCAN relaxation (3 atoms, 17×17×17 k-mesh, 5 steps): 10 s on 4 vCPUs (AMD EPYC)"}, {"method": "r²SCAN's bands alone, averaged over about 0.1 eV", "program": "VASP 6.6.1", "values": {"Sommerfeld coefficient": 2.17}, "minus_measured": {"Sommerfeld coefficient": -0.26}, "volume_above_measured_percent": 0.4, "magnetic_order": "none"}, {"method": "r²SCAN's bands alone, averaged over about 0.1 eV", "program": "ABINIT 10.8.3", "values": {"Sommerfeld coefficient": 2.16}, "minus_measured": {"Sommerfeld coefficient": -0.27}, "volume_above_measured_percent": 0.8, "magnetic_order": "none"}, {"method": "r²SCAN+D3's bands alone, averaged over about 0.1 eV", "program": "our DFT code", "values": {"Sommerfeld coefficient": 2.14}, "minus_measured": {"Sommerfeld coefficient": -0.29}, "volume_above_measured_percent": -1.0, "magnetic_order": "none", "vCPU_hours": 0.041, "longest_run": "Our DFT code, r²SCAN+D3 relaxation (3 atoms, 17×17×17 k-mesh, 5 steps): 9 s on 4 vCPUs (Intel Xeon)"}, {"method": "r²SCAN+D4's bands alone, averaged over about 0.1 eV", "program": "our DFT code", "values": {"Sommerfeld coefficient": 2.14}, "minus_measured": {"Sommerfeld coefficient": -0.29}, "volume_above_measured_percent": -1.2, "magnetic_order": "none", "vCPU_hours": 0.04, "longest_run": "Our DFT code, r²SCAN+D4 relaxation (3 atoms, 17×17×17 k-mesh, 5 steps): 9 s on 4 vCPUs (Intel Xeon)"}, {"method": "r²SCAN+rVV10's bands alone, averaged over about 0.1 eV", "program": "our DFT code", "values": {"Sommerfeld coefficient": 2.13}, "minus_measured": {"Sommerfeld coefficient": -0.3}, "volume_above_measured_percent": -0.6, "magnetic_order": "none", "vCPU_hours": 0.044, "longest_run": "Our DFT code, r²SCAN+rVV10 relaxation (3 atoms, 17×17×17 k-mesh, 5 steps): 9 s on 4 vCPUs (AMD EPYC)"}, {"method": "SCAN's bands alone, averaged over about 0.1 eV", "program": "VASP 6.6.1", "values": {"Sommerfeld coefficient": 2.14}, "minus_measured": {"Sommerfeld coefficient": -0.29}, "volume_above_measured_percent": -0.1, "magnetic_order": "none"}]}, "without_a_value": [{"methods": ["r²SCAN-L in VASP"], "why": "Our set-up doesn't run it."}, {"methods": ["OFR2 in VASP"], "why": "Our set-up doesn't run it."}]}